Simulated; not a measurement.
{"formula": "MnAs", "space_group": "P6_3/mmc", "property": "Sommerfeld coefficient", "units": {"Sommerfeld coefficient": "mJ/(mol K²)"}, "notes": ["A measured coefficient includes the enhancement of the electrons' mass by phonons and by spin fluctuations.", "A value from a ground state's bands leaves out spin–orbit coupling.", "The starting structure is a measured one from the Crystallography Open Database, with 4 atoms in the primitive cell.", "It is sometimes given in P6₃mc, a subgroup of this structure's P6₃/mmc.", "The ground states with a U are in PBE+U (U = 3.9 eV on Mn).", "Each ground state has the lowest of a few collinear magnetic orders, which needn't be the real crystal's.", "A method without structure_from relaxed the crystal itself. Its time sums all of its runs on this crystal, with any search of magnetic orders. A method with structure_from starts from that ground state, whose runs its time leaves out, and so does one with relaxed_again_from, which then relaxes the crystal by its own method. Runs on elements and free atoms, which many crystals share, are mostly left out too. Machines differ, so like runs' times can differ severalfold. K-points are counted before symmetry."], "measured": [{"quantity": "Sommerfeld coefficient", "value": 7.97, "conditions": "below 8 K, from the heat capacity, on a polycrystal", "source": "Saparov et al., arXiv:1205.3947, 2012"}], "calculated": {"the local density approximation": [{"method": "LDA's bands alone, averaged over about 0.1 eV", "program": "our DFT code", "qualified_as": {"Sommerfeld coefficient": "in its own antiferromagnetic order"}, "values": {"Sommerfeld coefficient": 3.33}, "minus_measured": {"Sommerfeld coefficient": -4.64}, "magnetic_order": "antiferromagnetic", "vCPU_hours": 0.9, "longest_run": "Our DFT code, LDA single point (8 atoms, 2,527 k-points, spin-polarised): 46 s on 4 vCPUs (AMD EPYC)"}], "GGAs": [{"method": "AM05's bands alone, averaged over about 0.1 eV", "program": "VASP 6.6.1", "qualified_as": {"Sommerfeld coefficient": "in its own antiferromagnetic order"}, "values": {"Sommerfeld coefficient": 3.34}, "minus_measured": {"Sommerfeld coefficient": -4.63}, "magnetic_order": "antiferromagnetic"}, {"method": "BLYP's bands alone, averaged over about 0.1 eV", "program": "our DFT code", "qualified_as": {"Sommerfeld coefficient": "in its own ferromagnetic order"}, "values": {"Sommerfeld coefficient": 2.93}, "minus_measured": {"Sommerfeld coefficient": -5.04}, "magnetic_order": "ferromagnetic", "vCPU_hours": 0.61, "longest_run": "Our DFT code, BLYP single point (8 atoms, 1,800 k-points, spin-polarised): 72 s on 4 vCPUs (AMD EPYC)"}, {"method": "PBE's bands alone, averaged over about 0.1 eV", "program": "VASP 6.6.1", "qualified_as": {"Sommerfeld coefficient": "in its own ferromagnetic order"}, "values": {"Sommerfeld coefficient": 3.26}, "minus_measured": {"Sommerfeld coefficient": -4.71}, "magnetic_order": "ferromagnetic, undecided"}, {"method": "PBE's bands alone, averaged over about 0.1 eV", "program": "our DFT code", "qualified_as": {"Sommerfeld coefficient": "in its own ferromagnetic order"}, "values": {"Sommerfeld coefficient": 3.24}, "minus_measured": {"Sommerfeld coefficient": -4.73}, "magnetic_order": "ferromagnetic, undecided", "vCPU_hours": 0.64, "longest_run": "Our DFT code, PBE single point (8 atoms, 1,944 k-points, spin-polarised): 60 s on 4 vCPUs (AMD EPYC)"}, {"method": "PBEsol's bands alone, averaged over about 0.1 eV", "program": "our DFT code", "qualified_as": {"Sommerfeld coefficient": "in its own antiferromagnetic order"}, "values": {"Sommerfeld coefficient": 3.03}, "minus_measured": {"Sommerfeld coefficient": -4.94}, "magnetic_order": "antiferromagnetic", "vCPU_hours": 0.71, "longest_run": "Our DFT code, PBEsol single point (8 atoms, 300 k-points, spin-polarised, light settings): 20 s on 4 vCPUs (AMD EPYC)"}, {"method": "PBEsol's bands alone, averaged over about 0.1 eV", "program": "VASP 6.6.1", "qualified_as": {"Sommerfeld coefficient": "in its own antiferromagnetic order"}, "values": {"Sommerfeld coefficient": 3.05}, "minus_measured": {"Sommerfeld coefficient": -4.92}, "magnetic_order": "antiferromagnetic"}, {"method": "revPBE's bands alone, averaged over about 0.1 eV", "program": "our DFT code", "qualified_as": {"Sommerfeld coefficient": "in its own ferromagnetic order"}, "values": {"Sommerfeld coefficient": 2.83}, "minus_measured": {"Sommerfeld coefficient": -5.14}, "magnetic_order": "ferromagnetic", "vCPU_hours": 0.6, "longest_run": "Our DFT code, revPBE single point (8 atoms, 1,944 k-points, spin-polarised): 66 s on 4 vCPUs (AMD EPYC)"}, {"method": "RPBE's bands alone, averaged over about 0.1 eV", "program": "our DFT code", "qualified_as": {"Sommerfeld coefficient": "in its own ferromagnetic order"}, "values": {"Sommerfeld coefficient": 2.71}, "minus_measured": {"Sommerfeld coefficient": -5.26}, "magnetic_order": "ferromagnetic", "vCPU_hours": 0.82, "longest_run": "Our DFT code, RPBE relaxation (8 atoms, 400 k-points, spin-polarised, 7 steps): 63 s on 4 vCPUs (AMD EPYC)"}], "GGAs with dispersion forces": [{"method": "BEEF-vdW's bands alone, averaged over about 0.1 eV", "program": "VASP 6.6.1", "qualified_as": {"Sommerfeld coefficient": "in its own ferromagnetic order"}, "values": {"Sommerfeld coefficient": 2.54}, "minus_measured": {"Sommerfeld coefficient": -5.43}, "magnetic_order": "ferromagnetic"}, {"method": "optB86b-vdW's bands alone, averaged over about 0.1 eV", "program": "VASP 6.6.1", "qualified_as": {"Sommerfeld coefficient": "in its own ferromagnetic order"}, "values": {"Sommerfeld coefficient": 3.16}, "minus_measured": {"Sommerfeld coefficient": -4.81}, "magnetic_order": "ferromagnetic, undecided"}, {"method": "optB88-vdW's bands alone, averaged over about 0.1 eV", "program": "VASP 6.6.1", "qualified_as": {"Sommerfeld coefficient": "in its own ferromagnetic order"}, "values": {"Sommerfeld coefficient": 3.3}, "minus_measured": {"Sommerfeld coefficient": -4.67}, "magnetic_order": "ferromagnetic, undecided"}, {"method": "PBE+D3's bands alone, averaged over about 0.1 eV", "program": "our DFT code", "qualified_as": {"Sommerfeld coefficient": "in its own antiferromagnetic order"}, "values": {"Sommerfeld coefficient": 2.85}, "minus_measured": {"Sommerfeld coefficient": -5.12}, "magnetic_order": "antiferromagnetic", "vCPU_hours": 0.57, "longest_run": "Our DFT code, PBE+D3 single point (8 atoms, 2,166 k-points, spin-polarised): 28 s on 4 vCPUs (AMD EPYC)"}, {"method": "rev-vdW-DF2's bands alone, averaged over about 0.1 eV", "program": "VASP 6.6.1", "qualified_as": {"Sommerfeld coefficient": "in its own ferromagnetic order"}, "values": {"Sommerfeld coefficient": 3.2}, "minus_measured": {"Sommerfeld coefficient": -4.77}, "magnetic_order": "ferromagnetic, undecided"}, {"method": "revPBE+D3's bands alone, averaged over about 0.1 eV", "program": "our DFT code", "qualified_as": {"Sommerfeld coefficient": "in its own antiferromagnetic order"}, "values": {"Sommerfeld coefficient": 2.87}, "minus_measured": {"Sommerfeld coefficient": -5.1}, "magnetic_order": "antiferromagnetic", "vCPU_hours": 0.7, "longest_run": "Our DFT code, revPBE+D3 single point (8 atoms, 2,166 k-points, spin-polarised): 42 s on 4 vCPUs (AMD EPYC)"}, {"method": "rVV10's bands alone, averaged over about 0.1 eV", "program": "VASP 6.6.1", "qualified_as": {"Sommerfeld coefficient": "in its own ferromagnetic order"}, "values": {"Sommerfeld coefficient": 3.49}, "minus_measured": {"Sommerfeld coefficient": -4.48}, "magnetic_order": "ferromagnetic, undecided"}, {"method": "vdW-DF-cx's bands alone, averaged over about 0.1 eV", "program": "VASP 6.6.1", "qualified_as": {"Sommerfeld coefficient": "in its own antiferromagnetic order"}, "values": {"Sommerfeld coefficient": 3.06}, "minus_measured": {"Sommerfeld coefficient": -4.91}, "magnetic_order": "antiferromagnetic, undecided"}, {"method": "vdW-DF2's bands alone, averaged over about 0.1 eV", "program": "VASP 6.6.1", "qualified_as": {"Sommerfeld coefficient": "in its own ferromagnetic order"}, "values": {"Sommerfeld coefficient": 2.78}, "minus_measured": {"Sommerfeld coefficient": -5.19}, "magnetic_order": "ferromagnetic"}, {"method": "vdW-DF3-opt2's bands alone, averaged over about 0.1 eV", "program": "VASP 6.6.1", "qualified_as": {"Sommerfeld coefficient": "in its own antiferromagnetic order"}, "values": {"Sommerfeld coefficient": 3.14}, "minus_measured": {"Sommerfeld coefficient": -4.83}, "magnetic_order": "antiferromagnetic, undecided"}], "meta-GGAs": [{"method": "LAK's bands alone, averaged over about 0.1 eV", "program": "VASP 6.6.1", "qualified_as": {"Sommerfeld coefficient": "in its own ferromagnetic order"}, "values": {"Sommerfeld coefficient": 1.68}, "minus_measured": {"Sommerfeld coefficient": -6.29}, "magnetic_order": "ferromagnetic"}, {"method": "MS2's bands alone, averaged over about 0.1 eV", "program": "VASP 6.6.1", "qualified_as": {"Sommerfeld coefficient": "in its own ferromagnetic order"}, "values": {"Sommerfeld coefficient": 2.35}, "minus_measured": {"Sommerfeld coefficient": -5.62}, "magnetic_order": "ferromagnetic"}, {"method": "OFR2's bands alone, averaged over about 0.1 eV", "program": "VASP 6.6.1", "qualified_as": {"Sommerfeld coefficient": "in its own ferromagnetic order"}, "values": {"Sommerfeld coefficient": 2.78}, "minus_measured": {"Sommerfeld coefficient": -5.19}, "magnetic_order": "ferromagnetic, undecided"}, {"method": "revTPSS's bands alone, averaged over about 0.1 eV", "program": "VASP 6.6.1", "qualified_as": {"Sommerfeld coefficient": "in its own ferromagnetic order"}, "values": {"Sommerfeld coefficient": 2.94}, "minus_measured": {"Sommerfeld coefficient": -5.03}, "magnetic_order": "ferromagnetic, undecided"}, {"method": "r²SCAN's bands alone, averaged over about 0.1 eV", "program": "our DFT code", "qualified_as": {"Sommerfeld coefficient": "in its own ferromagnetic order"}, "values": {"Sommerfeld coefficient": 1.87}, "minus_measured": {"Sommerfeld coefficient": -6.1}, "magnetic_order": "ferromagnetic", "vCPU_hours": 0.6, "longest_run": "Our DFT code, r²SCAN single point (8 atoms, 845 k-points, spin-polarised): 21 s on 4 vCPUs (AMD EPYC)"}, {"method": "r²SCAN's bands alone, averaged over about 0.1 eV", "program": "VASP 6.6.1", "qualified_as": {"Sommerfeld coefficient": "in its own ferromagnetic order"}, "values": {"Sommerfeld coefficient": 1.81}, "minus_measured": {"Sommerfeld coefficient": -6.16}, "magnetic_order": "ferromagnetic"}, {"method": "r²SCAN's bands alone, averaged over about 0.1 eV", "program": "ABINIT 10.8.3", "qualified_as": {"Sommerfeld coefficient": "in its own ferromagnetic order"}, "values": {"Sommerfeld coefficient": 1.81}, "minus_measured": {"Sommerfeld coefficient": -6.16}, "magnetic_order": "ferromagnetic"}, {"method": "r²SCAN+D3's bands alone, averaged over about 0.1 eV", "program": "our DFT code", "qualified_as": {"Sommerfeld coefficient": "in its own ferromagnetic order"}, "values": {"Sommerfeld coefficient": 1.88}, "minus_measured": {"Sommerfeld coefficient": -6.09}, "magnetic_order": "ferromagnetic", "vCPU_hours": 0.55, "longest_run": "Our DFT code, r²SCAN+D3 single point (8 atoms, 980 k-points, spin-polarised): 43 s on 4 vCPUs (AMD EPYC)"}, {"method": "r²SCAN+D4's bands alone, averaged over about 0.1 eV", "program": "our DFT code", "qualified_as": {"Sommerfeld coefficient": "in its own ferromagnetic order"}, "values": {"Sommerfeld coefficient": 1.88}, "minus_measured": {"Sommerfeld coefficient": -6.09}, "magnetic_order": "ferromagnetic", "vCPU_hours": 0.56, "longest_run": "Our DFT code, r²SCAN+D4 single point (8 atoms, 980 k-points, spin-polarised): 42 s on 4 vCPUs (AMD EPYC)"}, {"method": "r²SCAN+rVV10's bands alone, averaged over about 0.1 eV", "program": "our DFT code", "qualified_as": {"Sommerfeld coefficient": "in its own ferromagnetic order"}, "values": {"Sommerfeld coefficient": 1.88}, "minus_measured": {"Sommerfeld coefficient": -6.09}, "magnetic_order": "ferromagnetic", "vCPU_hours": 0.57, "longest_run": "Our DFT code, r²SCAN+rVV10 relaxation (8 atoms, 280 k-points, spin-polarised, 5 steps): 20 s on 16 vCPUs (AMD EPYC)"}, {"method": "SCAN's bands alone, averaged over about 0.1 eV", "program": "VASP 6.6.1", "qualified_as": {"Sommerfeld coefficient": "in its own ferromagnetic order"}, "values": {"Sommerfeld coefficient": 1.83}, "minus_measured": {"Sommerfeld coefficient": -6.14}, "magnetic_order": "ferromagnetic"}], "functionals with a Hubbard U": [{"method": "PBE+U's bands alone, averaged over about 0.1 eV", "program": "our DFT code", "qualified_as": {"Sommerfeld coefficient": "in its own ferromagnetic order"}, "values": {"Sommerfeld coefficient": 1.32}, "minus_measured": {"Sommerfeld coefficient": -6.65}, "magnetic_order": "ferromagnetic", "vCPU_hours": 0.67, "longest_run": "Our DFT code, PBE+U single point (8 atoms, 540 k-points, spin-polarised): 50 s on 4 vCPUs (AMD EPYC)"}]}, "without_a_value": [{"methods": ["r²SCAN-L in VASP"], "why": "Our set-up doesn't run it."}]}